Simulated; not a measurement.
{"formula": "BaSm2CuO5", "space_group": "Pnma", "property": "cell", "units": {"volume": "Å³ per atom", "a": "Å", "b": "Å", "c": "Å"}, "notes": ["The measured volume is a single paper's, mostly at room temperature, and other papers' can differ from it by 1 or 2%.", "A calculated cell leaves out zero-point and thermal expansion, unless its method names them.", "The starting structure is a measured one from the Crystallography Open Database, with 36 atoms in the primitive cell.", "Our PAW files hold the 4f electrons of Sm in the core, as those of a trivalent ion, so its 4f moments and levels are left out unless a method treats that shell by name.", "The ground states with a U are in r²SCAN+U (U = 3 eV on Cu).", "Each ground state has the lowest of a few collinear magnetic orders, which needn't be the real crystal's.", "A method without structure_from relaxed the crystal itself. Its time sums all of its runs on this crystal, with any search of magnetic orders. A method with structure_from starts from that ground state, whose runs its time leaves out, and so does one with relaxed_again_from, which then relaxes the crystal by its own method. Runs on elements and free atoms, which many crystals share, are mostly left out too. Machines differ, so like runs' times can differ severalfold. K-points are counted before symmetry."], "measured": [{"quantity": "volume", "value": 14.41, "conditions": "at an unlisted temperature", "source": "Schiffler and Müller-Buschbaum, Zeitschrift für anorganische und allgemeine Chemie, 1986; COD 2002374"}, {"quantity": "a", "value": 12.405, "conditions": "at an unlisted temperature", "source": "Schiffler and Müller-Buschbaum, Zeitschrift für anorganische und allgemeine Chemie, 1986; COD 2002374"}, {"quantity": "b", "value": 5.744, "conditions": "at an unlisted temperature", "source": "Schiffler and Müller-Buschbaum, Zeitschrift für anorganische und allgemeine Chemie, 1986; COD 2002374"}, {"quantity": "c", "value": 7.283, "conditions": "at an unlisted temperature", "source": "Schiffler and Müller-Buschbaum, Zeitschrift für anorganische und allgemeine Chemie, 1986; COD 2002374"}], "calculated": {"the local density approximation": [{"method": "LDA", "program": "dft", "values": {"volume": 13.68, "a": 12.163, "b": 5.66, "c": 7.156}, "minus_measured": {"volume": -0.73, "a": -0.242, "b": -0.084, "c": -0.127}, "volume_above_measured_percent": -5.1, "magnetic_order": "antiferromagnetic", "vCPU_hours": 10, "longest_run": "LDA relaxation (36 atoms, 105 k-points, spin-polarised, 8 steps): 6.7 min on 16 vCPUs (Intel Xeon)"}], "GGAs": [{"method": "BLYP", "program": "dft", "values": {"volume": 15.47, "a": 12.58, "b": 5.861, "c": 7.554}, "minus_measured": {"volume": 1.06, "a": 0.175, "b": 0.117, "c": 0.271}, "volume_above_measured_percent": 7.3, "magnetic_order": "antiferromagnetic", "vCPU_hours": 7.6, "longest_run": "BLYP single point with band energies (72 atoms, 45 k-points, bands at 48 k-points, spin-polarised): 9.3 min on 16 vCPUs (AMD EPYC)"}, {"method": "PBE", "program": "dft", "values": {"volume": 14.81, "a": 12.444, "b": 5.793, "c": 7.396}, "minus_measured": {"volume": 0.4, "a": 0.039, "b": 0.049, "c": 0.113}, "volume_above_measured_percent": 2.7, "magnetic_order": "antiferromagnetic", "vCPU_hours": 8.4, "longest_run": "PBE single point with band energies (72 atoms, 45 k-points, bands at 48 k-points, spin-polarised): 9.6 min on 16 vCPUs (AMD EPYC)"}, {"method": "PBEsol", "program": "dft", "values": {"volume": 14.13, "a": 12.28, "b": 5.716, "c": 7.247}, "minus_measured": {"volume": -0.28, "a": -0.125, "b": -0.028, "c": -0.036}, "volume_above_measured_percent": -2.0, "magnetic_order": "antiferromagnetic", "vCPU_hours": 9.8, "longest_run": "PBEsol single point with band energies (72 atoms, 48 k-points, bands at 47 k-points, spin-polarised): 11 min on 16 vCPUs (AMD EPYC)"}, {"method": "revPBE", "program": "dft", "values": {"volume": 15.19, "a": 12.527, "b": 5.832, "c": 7.483}, "minus_measured": {"volume": 0.78, "a": 0.122, "b": 0.088, "c": 0.2}, "volume_above_measured_percent": 5.3, "magnetic_order": "antiferromagnetic", "vCPU_hours": 6.5, "longest_run": "revPBE single point with band energies (72 atoms, 45 k-points, bands at 71 k-points, spin-polarised): 5.5 min on 16 vCPUs (AMD EPYC)"}, {"method": "RPBE", "program": "dft", "values": {"volume": 15.33, "a": 12.558, "b": 5.847, "c": 7.517}, "minus_measured": {"volume": 0.92, "a": 0.153, "b": 0.103, "c": 0.234}, "volume_above_measured_percent": 6.4, "magnetic_order": "antiferromagnetic", "vCPU_hours": 7.4, "longest_run": "RPBE single point with band energies (72 atoms, 45 k-points, bands at 48 k-points, spin-polarised): 8.5 min on 16 vCPUs (Intel Xeon)"}], "GGAs with dispersion forces": [{"method": "PBE+D3", "program": "dft", "values": {"volume": 14.43, "a": 12.362, "b": 5.756, "c": 7.303}, "minus_measured": {"volume": 0.02, "a": -0.043, "b": 0.012, "c": 0.02}, "volume_above_measured_percent": 0.1, "magnetic_order": "antiferromagnetic", "vCPU_hours": 7.5, "longest_run": "PBE+D3 single point with band energies (72 atoms, 45 k-points, bands at 48 k-points, spin-polarised): 8.1 min on 16 vCPUs (Intel Xeon)"}, {"method": "revPBE+D3", "program": "dft", "values": {"volume": 14.46, "a": 12.372, "b": 5.763, "c": 7.302}, "minus_measured": {"volume": 0.05, "a": -0.033, "b": 0.019, "c": 0.019}, "volume_above_measured_percent": 0.3, "magnetic_order": "antiferromagnetic", "vCPU_hours": 6.4, "longest_run": "revPBE+D3 single point with band energies (72 atoms, 45 k-points, bands at 72 k-points, spin-polarised): 4.9 min on 16 vCPUs (AMD EPYC)"}], "meta-GGAs": [{"method": "r²SCAN", "program": "dft", "values": {"volume": 14.43, "a": 12.366, "b": 5.757, "c": 7.298}, "minus_measured": {"volume": 0.02, "a": -0.039, "b": 0.013, "c": 0.015}, "volume_above_measured_percent": 0.1, "magnetic_order": "antiferromagnetic", "vCPU_hours": 5.8, "longest_run": "r²SCAN single point with band energies (36 atoms, 105 k-points, bands at 29 k-points, spin-polarised): 5.6 min on 16 vCPUs (Intel Xeon)"}, {"method": "r²SCAN+D3", "program": "dft", "values": {"volume": 14.27, "a": 12.328, "b": 5.74, "c": 7.259}, "minus_measured": {"volume": -0.14, "a": -0.077, "b": -0.004, "c": -0.024}, "volume_above_measured_percent": -1.0, "magnetic_order": "antiferromagnetic", "vCPU_hours": 4.5, "longest_run": "r²SCAN+D3 single point with band energies (36 atoms, 105 k-points, bands at 70 k-points, spin-polarised): 2.8 min on 16 vCPUs (Intel Xeon)"}, {"method": "r²SCAN+D4", "program": "dft", "values": {"volume": 14.32, "a": 12.339, "b": 5.745, "c": 7.274}, "minus_measured": {"volume": -0.09, "a": -0.066, "b": 0.001, "c": -0.009}, "volume_above_measured_percent": -0.6, "magnetic_order": "antiferromagnetic", "vCPU_hours": 3.7, "longest_run": "r²SCAN+D4 single point with band energies (36 atoms, 105 k-points, bands at 71 k-points, spin-polarised): 3.2 min on 16 vCPUs (Intel Xeon)"}, {"method": "r²SCAN+rVV10", "program": "dft", "values": {"volume": 14.25, "a": 12.325, "b": 5.739, "c": 7.252}, "minus_measured": {"volume": -0.16, "a": -0.08, "b": -0.005, "c": -0.031}, "volume_above_measured_percent": -1.2, "magnetic_order": "antiferromagnetic", "vCPU_hours": 4.2, "longest_run": "r²SCAN+rVV10 single point with band energies (36 atoms, 105 k-points, bands at 70 k-points, spin-polarised): 3.2 min on 16 vCPUs (Intel Xeon)"}], "functionals with a Hubbard U": [{"method": "r²SCAN+U", "program": "dft", "values": {"volume": 14.45, "a": 12.379, "b": 5.76, "c": 7.295}, "minus_measured": {"volume": 0.04, "a": -0.026, "b": 0.016, "c": 0.012}, "volume_above_measured_percent": 0.2, "magnetic_order": "antiferromagnetic", "vCPU_hours": 4.4, "longest_run": "r²SCAN+U single point with band energies (36 atoms, 105 k-points, bands at 23 k-points, spin-polarised): 2.1 min on 16 vCPUs (AMD EPYC)"}], "hybrid functionals": [{"method": "B3LYP", "program": "dft", "values": {"volume": 14.98, "a": 12.483, "b": 5.807, "c": 7.437}, "minus_measured": {"volume": 0.57, "a": 0.078, "b": 0.063, "c": 0.154}, "volume_above_measured_percent": 3.9, "magnetic_order": "antiferromagnetic", "vCPU_hours": 56, "longest_run": "B3LYP relaxation (36 atoms, 18 k-points, spin-polarised, 8 steps): 28 min on 32 vCPUs (AMD EPYC)"}, {"method": "HSE06", "program": "dft", "values": {"volume": 14.42, "a": 12.36, "b": 5.746, "c": 7.306}, "minus_measured": {"volume": 0.01, "a": -0.045, "b": 0.002, "c": 0.023}, "volume_above_measured_percent": 0.0, "magnetic_order": "antiferromagnetic", "vCPU_hours": 40, "longest_run": "HSE06 relaxation (36 atoms, 18 k-points, spin-polarised, 6 steps): 21 min on 32 vCPUs (AMD EPYC)"}, {"method": "HSE06+D3", "program": "dft", "values": {"volume": 13.94, "a": 12.243, "b": 5.697, "c": 7.195}, "minus_measured": {"volume": -0.47, "a": -0.162, "b": -0.047, "c": -0.088}, "volume_above_measured_percent": -3.3, "magnetic_order": "antiferromagnetic", "vCPU_hours": 56, "longest_run": "HSE06+D3 relaxation (36 atoms, 18 k-points, spin-polarised, 7 steps): 26 min on 32 vCPUs (AMD EPYC)"}, {"method": "HSEsol", "program": "dft", "values": {"volume": 13.99, "a": 12.248, "b": 5.696, "c": 7.216}, "minus_measured": {"volume": -0.42, "a": -0.157, "b": -0.048, "c": -0.067}, "volume_above_measured_percent": -3.0, "magnetic_order": "antiferromagnetic", "vCPU_hours": 63, "longest_run": "HSEsol relaxation (36 atoms, 18 k-points, spin-polarised, 7 steps): 50 min on 32 vCPUs (Intel Xeon)"}, {"method": "PBE0", "program": "dft", "values": {"volume": 14.42, "a": 12.362, "b": 5.747, "c": 7.305}, "minus_measured": {"volume": 0.01, "a": -0.043, "b": 0.003, "c": 0.022}, "volume_above_measured_percent": 0.0, "magnetic_order": "antiferromagnetic", "vCPU_hours": 53, "longest_run": "PBE0 relaxation (36 atoms, 18 k-points, spin-polarised, 6 steps): 29 min on 32 vCPUs (AMD EPYC)"}, {"method": "r²SCAN0", "program": "dft", "values": {"volume": 14.25, "a": 12.333, "b": 5.735, "c": 7.254}, "minus_measured": {"volume": -0.16, "a": -0.072, "b": -0.009, "c": -0.029}, "volume_above_measured_percent": -1.1, "magnetic_order": "antiferromagnetic", "vCPU_hours": 58, "longest_run": "r²SCAN0 relaxation (36 atoms, 18 k-points, spin-polarised, 6 steps): 36 min on 32 vCPUs (Intel Xeon)"}, {"method": "r²SCANh", "program": "dft", "values": {"volume": 14.36, "a": 12.351, "b": 5.746, "c": 7.284}, "minus_measured": {"volume": -0.05, "a": -0.054, "b": 0.002, "c": 0.001}, "volume_above_measured_percent": -0.4, "magnetic_order": "antiferromagnetic", "vCPU_hours": 46, "longest_run": "r²SCANh relaxation (36 atoms, 18 k-points, spin-polarised, 5 steps): 23 min on 32 vCPUs (Intel Xeon)"}]}}